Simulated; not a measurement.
{"formula": "Na2ZnSn2S6", "space_group": "Fdd2", "property": "cell", "units": {"volume": "Å³ per atom", "a": "Å", "b": "Å", "c": "Å"}, "notes": ["The measured volume is a single paper's, mostly at room temperature, and other papers' can differ from it by 1 or 2%.", "A calculated cell leaves out zero-point and thermal expansion, unless its method names them.", "The starting structure is a measured one from the Crystallography Open Database, with 22 atoms in the primitive cell.", "A method without structure_from relaxed the crystal itself. Its time sums all of its runs on this crystal, with any search of magnetic orders. A method with structure_from starts from that ground state, whose runs its time leaves out, and so does one with relaxed_again_from, which then relaxes the crystal by its own method. Runs on elements and free atoms, which many crystals share, are mostly left out too. Machines differ, so like runs' times can differ severalfold. K-points are counted before symmetry."], "measured": [{"quantity": "volume", "value": 25.28, "conditions": "at an unlisted temperature", "source": "Yohannan and Vidyasagar, Journal of Solid State Chemistry, 2016; COD 1561496"}, {"quantity": "a", "value": 12.951, "conditions": "at an unlisted temperature", "source": "Yohannan and Vidyasagar, Journal of Solid State Chemistry, 2016; COD 1561496"}, {"quantity": "b", "value": 23.58, "conditions": "at an unlisted temperature", "source": "Yohannan and Vidyasagar, Journal of Solid State Chemistry, 2016; COD 1561496"}, {"quantity": "c", "value": 7.285, "conditions": "at an unlisted temperature", "source": "Yohannan and Vidyasagar, Journal of Solid State Chemistry, 2016; COD 1561496"}], "calculated": {"the local density approximation": [{"method": "LDA", "program": "our DFT code", "values": {"volume": 23.82, "a": 12.823, "b": 23.042, "c": 7.094}, "minus_measured": {"volume": -1.46, "a": -0.128, "b": -0.538, "c": -0.191}, "volume_above_measured_percent": -5.8, "vCPU_hours": 0.11, "longest_run": "Our DFT code, LDA relaxation (22 atoms, 20 k-points, 7 steps): 28 s on 4 vCPUs (AMD EPYC)"}], "GGAs": [{"method": "AM05", "program": "VASP 6.6.1", "values": {"volume": 25.96, "a": 13.04, "b": 23.724, "c": 7.384}, "minus_measured": {"volume": 0.68, "a": 0.089, "b": 0.144, "c": 0.099}, "volume_above_measured_percent": 2.7}, {"method": "BLYP", "program": "our DFT code", "values": {"volume": 28.52, "a": 13.401, "b": 24.831, "c": 7.542}, "minus_measured": {"volume": 3.24, "a": 0.45, "b": 1.251, "c": 0.257}, "volume_above_measured_percent": 12.8, "vCPU_hours": 0.34, "longest_run": "Our DFT code, BLYP single point with band energies (22 atoms, 15 k-points, bands at 27 k-points): 49 s on 16 vCPUs (Intel Xeon)"}, {"method": "PBE", "program": "VASP 6.6.1", "values": {"volume": 26.63, "a": 13.162, "b": 24.016, "c": 7.414}, "minus_measured": {"volume": 1.35, "a": 0.211, "b": 0.436, "c": 0.129}, "volume_above_measured_percent": 5.3}, {"method": "PBE", "program": "our DFT code", "values": {"volume": 26.66, "a": 13.158, "b": 24.021, "c": 7.423}, "minus_measured": {"volume": 1.38, "a": 0.207, "b": 0.441, "c": 0.138}, "volume_above_measured_percent": 5.5, "vCPU_hours": 0.29, "longest_run": "Our DFT code, PBE single point with band energies (22 atoms, 15 k-points, bands at 28 k-points): 41 s on 16 vCPUs (Intel Xeon)"}, {"method": "PBEsol", "program": "our DFT code", "values": {"volume": 25.08, "a": 12.977, "b": 23.403, "c": 7.268}, "minus_measured": {"volume": -0.2, "a": 0.026, "b": -0.177, "c": -0.017}, "volume_above_measured_percent": -0.8, "vCPU_hours": 0.13, "longest_run": "Our DFT code, PBEsol relaxation (22 atoms, 20 k-points, 6 steps): 25 s on 4 vCPUs (AMD EPYC)"}, {"method": "PBEsol", "program": "VASP 6.6.1", "values": {"volume": 25.07, "a": 12.979, "b": 23.408, "c": 7.263}, "minus_measured": {"volume": -0.21, "a": 0.028, "b": -0.172, "c": -0.022}, "volume_above_measured_percent": -0.8}, {"method": "revPBE", "program": "our DFT code", "values": {"volume": 28.11, "a": 13.284, "b": 24.5, "c": 7.6}, "minus_measured": {"volume": 2.83, "a": 0.333, "b": 0.92, "c": 0.315}, "volume_above_measured_percent": 11.2, "vCPU_hours": 0.17, "longest_run": "Our DFT code, revPBE relaxation (22 atoms, 20 k-points, 8 steps): 33 s on 4 vCPUs (AMD EPYC)"}, {"method": "RPBE", "program": "our DFT code", "values": {"volume": 28.41, "a": 13.322, "b": 24.623, "c": 7.621}, "minus_measured": {"volume": 3.13, "a": 0.371, "b": 1.043, "c": 0.336}, "volume_above_measured_percent": 12.4, "vCPU_hours": 0.16, "longest_run": "Our DFT code, RPBE relaxation (22 atoms, 20 k-points, 8 steps): 33 s on 4 vCPUs (AMD EPYC)"}], "GGAs with dispersion forces": [{"method": "BEEF-vdW", "program": "VASP 6.6.1", "values": {"volume": 26.82, "a": 13.201, "b": 24.127, "c": 7.41}, "minus_measured": {"volume": 1.54, "a": 0.25, "b": 0.547, "c": 0.125}, "volume_above_measured_percent": 6.1}, {"method": "optB86b-vdW", "program": "VASP 6.6.1", "values": {"volume": 25.26, "a": 13.045, "b": 23.497, "c": 7.252}, "minus_measured": {"volume": -0.02, "a": 0.094, "b": -0.083, "c": -0.033}, "volume_above_measured_percent": -0.1}, {"method": "optB88-vdW", "program": "VASP 6.6.1", "values": {"volume": 25.63, "a": 13.101, "b": 23.681, "c": 7.269}, "minus_measured": {"volume": 0.35, "a": 0.15, "b": 0.101, "c": -0.016}, "volume_above_measured_percent": 1.4}, {"method": "PBE+D3", "program": "our DFT code", "values": {"volume": 24.81, "a": 12.975, "b": 23.377, "c": 7.199}, "minus_measured": {"volume": -0.47, "a": 0.024, "b": -0.203, "c": -0.086}, "volume_above_measured_percent": -1.9, "vCPU_hours": 0.11, "longest_run": "Our DFT code, PBE+D3 relaxation (22 atoms, 20 k-points, 8 steps): 28 s on 4 vCPUs (AMD EPYC)"}, {"method": "rev-vdW-DF2", "program": "VASP 6.6.1", "values": {"volume": 25.42, "a": 13.057, "b": 23.579, "c": 7.265}, "minus_measured": {"volume": 0.14, "a": 0.106, "b": -0.001, "c": -0.02}, "volume_above_measured_percent": 0.5}, {"method": "revPBE+D3", "program": "our DFT code", "values": {"volume": 24.32, "a": 12.914, "b": 23.168, "c": 7.153}, "minus_measured": {"volume": -0.96, "a": -0.037, "b": -0.412, "c": -0.132}, "volume_above_measured_percent": -3.8, "vCPU_hours": 0.11, "longest_run": "Our DFT code, revPBE+D3 single point (22 atoms, 20 k-points, spin-polarised): 25 s on 4 vCPUs (AMD EPYC)"}, {"method": "rVV10", "program": "VASP 6.6.1", "values": {"volume": 25.74, "a": 13.138, "b": 23.758, "c": 7.256}, "minus_measured": {"volume": 0.46, "a": 0.187, "b": 0.178, "c": -0.029}, "volume_above_measured_percent": 1.8}, {"method": "vdW-DF-cx", "program": "VASP 6.6.1", "values": {"volume": 25.19, "a": 13.03, "b": 23.382, "c": 7.276}, "minus_measured": {"volume": -0.09, "a": 0.079, "b": -0.198, "c": -0.009}, "volume_above_measured_percent": -0.4}, {"method": "vdW-DF2", "program": "VASP 6.6.1", "values": {"volume": 27.64, "a": 13.387, "b": 24.502, "c": 7.417}, "minus_measured": {"volume": 2.36, "a": 0.436, "b": 0.922, "c": 0.132}, "volume_above_measured_percent": 9.3}, {"method": "vdW-DF3-opt2", "program": "VASP 6.6.1", "values": {"volume": 25.19, "a": 13.029, "b": 23.512, "c": 7.235}, "minus_measured": {"volume": -0.09, "a": 0.078, "b": -0.068, "c": -0.05}, "volume_above_measured_percent": -0.4}], "meta-GGAs": [{"method": "LAK", "program": "VASP 6.6.1", "values": {"volume": 26.23, "a": 13.133, "b": 24.057, "c": 7.304}, "minus_measured": {"volume": 0.95, "a": 0.182, "b": 0.477, "c": 0.019}, "volume_above_measured_percent": 3.7}, {"method": "MS2", "program": "VASP 6.6.1", "values": {"volume": 25.74, "a": 13.085, "b": 23.64, "c": 7.322}, "minus_measured": {"volume": 0.46, "a": 0.134, "b": 0.06, "c": 0.037}, "volume_above_measured_percent": 1.8}, {"method": "OFR2", "program": "VASP 6.6.1", "values": {"volume": 24.92, "a": 12.97, "b": 23.382, "c": 7.233}, "minus_measured": {"volume": -0.36, "a": 0.019, "b": -0.198, "c": -0.052}, "volume_above_measured_percent": -1.4}, {"method": "r²SCAN", "program": "our DFT code", "values": {"volume": 25.78, "a": 13.058, "b": 23.703, "c": 7.329}, "minus_measured": {"volume": 0.5, "a": 0.107, "b": 0.123, "c": 0.044}, "volume_above_measured_percent": 2.0, "vCPU_hours": 0.28, "longest_run": "Our DFT code, r²SCAN single point (22 atoms, 20 k-points, spin-polarised): 35 s on 4 vCPUs (AMD EPYC)"}, {"method": "r²SCAN", "program": "VASP 6.6.1", "values": {"volume": 25.81, "a": 13.071, "b": 23.711, "c": 7.329}, "minus_measured": {"volume": 0.53, "a": 0.12, "b": 0.131, "c": 0.044}, "volume_above_measured_percent": 2.1}, {"method": "r²SCAN", "program": "ABINIT 10.8.3", "values": {"volume": 25.84, "a": 13.073, "b": 23.717, "c": 7.335}, "minus_measured": {"volume": 0.56, "a": 0.122, "b": 0.137, "c": 0.05}, "volume_above_measured_percent": 2.2}, {"method": "r²SCAN+D3", "program": "our DFT code", "values": {"volume": 25.0, "a": 12.988, "b": 23.441, "c": 7.227}, "minus_measured": {"volume": -0.28, "a": 0.037, "b": -0.139, "c": -0.058}, "volume_above_measured_percent": -1.1, "vCPU_hours": 0.26, "longest_run": "Our DFT code, r²SCAN+D3 single point (22 atoms, 20 k-points, spin-polarised): 35 s on 4 vCPUs (AMD EPYC)"}, {"method": "r²SCAN+D4", "program": "our DFT code", "values": {"volume": 25.41, "a": 13.004, "b": 23.618, "c": 7.281}, "minus_measured": {"volume": 0.13, "a": 0.053, "b": 0.038, "c": -0.004}, "volume_above_measured_percent": 0.5, "vCPU_hours": 0.26, "longest_run": "Our DFT code, r²SCAN+D4 single point (22 atoms, 20 k-points, spin-polarised): 35 s on 4 vCPUs (AMD EPYC)"}, {"method": "r²SCAN+rVV10", "program": "our DFT code", "values": {"volume": 25.1, "a": 13.008, "b": 23.448, "c": 7.241}, "minus_measured": {"volume": -0.18, "a": 0.057, "b": -0.132, "c": -0.044}, "volume_above_measured_percent": -0.7, "vCPU_hours": 0.26, "longest_run": "Our DFT code, r²SCAN+rVV10 single point (22 atoms, 20 k-points, spin-polarised): 35 s on 4 vCPUs (AMD EPYC)"}, {"method": "SCAN", "program": "VASP 6.6.1", "values": {"volume": 25.63, "a": 13.049, "b": 23.655, "c": 7.307}, "minus_measured": {"volume": 0.35, "a": 0.098, "b": 0.075, "c": 0.022}, "volume_above_measured_percent": 1.4}], "hybrid functionals": [{"method": "B3LYP", "program": "our DFT code", "values": {"volume": 27.56, "a": 13.226, "b": 24.529, "c": 7.476}, "minus_measured": {"volume": 2.28, "a": 0.275, "b": 0.949, "c": 0.191}, "volume_above_measured_percent": 9.0, "vCPU_hours": 1.1, "longest_run": "Our DFT code, B3LYP relaxation (22 atoms, 12 k-points, 7 steps): 76 s on 16 vCPUs (AMD EPYC)"}, {"method": "HSE06", "program": "our DFT code", "values": {"volume": 26.16, "a": 13.045, "b": 23.88, "c": 7.39}, "minus_measured": {"volume": 0.88, "a": 0.094, "b": 0.3, "c": 0.105}, "volume_above_measured_percent": 3.5, "vCPU_hours": 1.3, "longest_run": "Our DFT code, HSE06 relaxation (22 atoms, 12 k-points, 6 steps): 59 s on 16 vCPUs (AMD EPYC)"}, {"method": "HSE06", "program": "VASP 6.6.1", "values": {"volume": 26.15, "a": 13.025, "b": 23.853, "c": 7.407}, "minus_measured": {"volume": 0.87, "a": 0.074, "b": 0.273, "c": 0.122}, "volume_above_measured_percent": 3.4}, {"method": "HSE06+D3", "program": "our DFT code", "values": {"volume": 24.17, "a": 12.84, "b": 23.194, "c": 7.144}, "minus_measured": {"volume": -1.11, "a": -0.111, "b": -0.386, "c": -0.141}, "volume_above_measured_percent": -4.4, "vCPU_hours": 0.78, "longest_run": "Our DFT code, HSE06+D3 relaxation (22 atoms, 12 k-points, 6 steps): 50 s on 16 vCPUs (AMD EPYC)"}, {"method": "HSEsol", "program": "our DFT code", "values": {"volume": 25.1, "a": 12.92, "b": 23.48, "c": 7.281}, "minus_measured": {"volume": -0.18, "a": -0.031, "b": -0.1, "c": -0.004}, "volume_above_measured_percent": -0.7, "vCPU_hours": 2.6, "longest_run": "Our DFT code, HSEsol relaxation (22 atoms, 12 k-points, 5 steps): 5.8 min on 16 vCPUs (AMD EPYC)"}, {"method": "PBE0", "program": "our DFT code", "values": {"volume": 26.08, "a": 13.033, "b": 23.853, "c": 7.383}, "minus_measured": {"volume": 0.8, "a": 0.082, "b": 0.273, "c": 0.098}, "volume_above_measured_percent": 3.2, "vCPU_hours": 1.2, "longest_run": "Our DFT code, PBE0 relaxation (22 atoms, 12 k-points, 6 steps): 81 s on 16 vCPUs (AMD EPYC)"}, {"method": "r²SCAN0", "program": "our DFT code", "values": {"volume": 25.57, "a": 12.994, "b": 23.665, "c": 7.318}, "minus_measured": {"volume": 0.29, "a": 0.043, "b": 0.085, "c": 0.033}, "volume_above_measured_percent": 1.2, "vCPU_hours": 1.1, "longest_run": "Our DFT code, r²SCAN0 relaxation (22 atoms, 12 k-points, 7 steps): 86 s on 16 vCPUs (AMD EPYC)"}, {"method": "r²SCANh", "program": "our DFT code", "values": {"volume": 25.71, "a": 13.031, "b": 23.697, "c": 7.327}, "minus_measured": {"volume": 0.43, "a": 0.08, "b": 0.117, "c": 0.042}, "volume_above_measured_percent": 1.7, "vCPU_hours": 0.99, "longest_run": "Our DFT code, r²SCANh relaxation (22 atoms, 12 k-points, 7 steps): 72 s on 16 vCPUs (AMD EPYC)"}]}, "without_a_value": [{"methods": ["revTPSS in VASP"], "why": "Our set-up doesn't run it."}, {"methods": ["r²SCAN-L in VASP"], "why": "Our set-up doesn't run it."}]}